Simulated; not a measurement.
{"formula": "CuCrO2", "space_group": "R-3m", "property": "magnetic order and moments", "units": {"spin moment of Cr": "μB"}, "notes": ["A real order can be non-collinear, or repeat over a longer distance than any of the few arrangements that are calculated.", "An ordered moment that is measured by neutrons includes the orbital part, and in an antiferromagnet is lowered by zero-point fluctuations of the spins, while a calculated one is the spin within a sphere.", "An atom's calculated moment is the spin within a sphere whose radius is about 0.4 of its shortest bond. That isn't what is measured: in an ionic crystal it leaves out part of the ion's spin, a tenth in one test. So no difference from a measured moment is worked out.", "A calculated order is given here only by its sort, so an antiferromagnetic one may have another pattern than the measured one.", "The measured volume is a single paper's, mostly at room temperature, and other papers' can differ from it by 1 or 2%.", "A ground state's spin moment of Cr is of the spin within an atomic sphere.", "The starting structure is a measured one from the Crystallography Open Database, with 4 atoms in the primitive cell.", "The ground states with a U are in r²SCAN+U (U = 1 eV on Cr) and PBE+U (U = 2.8 eV on Cr).", "Each ground state has the lowest of a few collinear magnetic orders, which needn't be the real crystal's.", "A method without structure_from relaxed the crystal itself. Its time sums all of its runs on this crystal, with any search of magnetic orders. A method with structure_from starts from that ground state, whose runs its time leaves out, and so does one with relaxed_again_from, which then relaxes the crystal by its own method. Runs on elements and free atoms, which many crystals share, are mostly left out too. Machines differ, so like runs' times can differ severalfold. K-points are counted before symmetry."], "caution": "Some of these results are doubtful; see the notes after them.", "measured": [{"quantity": "magnetic order of Cr", "value": "antiferromagnetic", "conditions": "of the Cr moments, in a proper screw, k = (0.3298, 0.3298, 0), at 5 K, by neutron diffraction, on a single crystal", "source": "Frontzek et al., arXiv:1109.1747, 2011"}, {"quantity": "ordered moment of Cr", "value": 2.8, "conditions": "give or take 0.2, the largest moment of an elliptical helix, at 5 K, by neutron diffraction, on a single crystal", "source": "Frontzek et al., arXiv:1109.1747, 2011"}], "calculated": {"the local density approximation": [{"method": "LDA", "program": "our DFT code", "caution": "Some of these results are doubtful; see the notes after them.", "values": {"magnetic order of Cr": "antiferromagnetic", "spin moment of Cr": 2.01}, "volume_above_measured_percent": -9.7, "vCPU_hours": 1.9, "longest_run": "Our DFT code, LDA relaxation (16 atoms, 120 k-points, spin-polarised, 11 steps): 2.4 min on 16 vCPUs (Intel Xeon)"}], "GGAs": [{"method": "AM05", "program": "VASP 6.6.1", "values": {"magnetic order of Cr": "antiferromagnetic", "spin moment of Cr": 2.24}, "volume_above_measured_percent": -3.9}, {"method": "BLYP", "program": "our DFT code", "values": {"magnetic order of Cr": "antiferromagnetic", "spin moment of Cr": 2.38}, "volume_above_measured_percent": 5.5, "vCPU_hours": 0.6, "longest_run": "Our DFT code, BLYP single point with band energies (16 atoms, 216 k-points, bands at 58 k-points, spin-polarised): 28 s on 16 vCPUs (Intel Xeon)"}, {"method": "PBE", "program": "our DFT code", "values": {"magnetic order of Cr": "antiferromagnetic", "spin moment of Cr": 2.33}, "volume_above_measured_percent": 1.1, "vCPU_hours": 0.83, "longest_run": "Our DFT code, PBE relaxation (16 atoms, 60 k-points, spin-polarised, 7 steps): 46 s on 16 vCPUs (AMD EPYC)"}, {"method": "PBEsol", "program": "our DFT code", "values": {"magnetic order of Cr": "antiferromagnetic", "spin moment of Cr": 2.23}, "volume_above_measured_percent": -4.3, "vCPU_hours": 1.1, "longest_run": "Our DFT code, PBEsol relaxation (16 atoms, 60 k-points, spin-polarised, 8 steps): 54 s on 16 vCPUs (AMD EPYC)"}, {"method": "revPBE", "program": "our DFT code", "values": {"magnetic order of Cr": "antiferromagnetic", "spin moment of Cr": 2.38}, "volume_above_measured_percent": 3.8, "vCPU_hours": 0.75, "longest_run": "Our DFT code, revPBE single point with band energies (16 atoms, 216 k-points, bands at 125 k-points, spin-polarised): 41 s on 16 vCPUs (Intel Xeon)"}, {"method": "RPBE", "program": "our DFT code", "values": {"magnetic order of Cr": "antiferromagnetic", "spin moment of Cr": 2.4}, "volume_above_measured_percent": 4.8, "vCPU_hours": 1.0, "longest_run": "Our DFT code, RPBE single point with band energies (16 atoms, 216 k-points, bands at 125 k-points, spin-polarised): 86 s on 16 vCPUs (AMD EPYC)"}], "GGAs with dispersion forces": [{"method": "BEEF-vdW", "program": "VASP 6.6.1", "caution": "Some of these results are doubtful; see the notes after them.", "values": {"magnetic order of Cr": "antiferromagnetic", "spin moment of Cr": 2.42}, "volume_above_measured_percent": 4.1, "notes_on_the_results": {"notes": ["By our own fit to the orders' energies, the Cr–Cr pairs at 3.04 Å favour opposed spins, yet this order has 1/3 of them parallel. So a non-collinear order, which this search leaves out, may be lower on the undistorted crystal, although this order's distortion can make up for that."]}}, {"method": "optB86b-vdW", "program": "VASP 6.6.1", "caution": "Some of these results are doubtful; see the notes after them.", "values": {"magnetic order of Cr": "antiferromagnetic", "spin moment of Cr": 2.3}, "volume_above_measured_percent": -1.4}, {"method": "optB88-vdW", "program": "VASP 6.6.1", "values": {"magnetic order of Cr": "antiferromagnetic", "spin moment of Cr": 2.33}, "volume_above_measured_percent": 0.3}, {"method": "PBE+D3", "program": "our DFT code", "values": {"magnetic order of Cr": "antiferromagnetic", "spin moment of Cr": 2.29}, "volume_above_measured_percent": -1.7, "vCPU_hours": 1.5, "longest_run": "Our DFT code, PBE+D3 relaxation (16 atoms, 60 k-points, spin-polarised, 7 steps): 65 s on 16 vCPUs (AMD EPYC)"}, {"method": "rev-vdW-DF2", "program": "VASP 6.6.1", "caution": "Some of these results are doubtful; see the notes after them.", "values": {"magnetic order of Cr": "antiferromagnetic", "spin moment of Cr": 2.3}, "volume_above_measured_percent": -1.0}, {"method": "revPBE+D3", "program": "our DFT code", "values": {"magnetic order of Cr": "antiferromagnetic", "spin moment of Cr": 2.3}, "volume_above_measured_percent": -1.9, "vCPU_hours": 0.54, "longest_run": "Our DFT code, revPBE+D3 single point with band energies (16 atoms, 400 k-points, bands at 117 k-points, spin-polarised): 29 s on 16 vCPUs (AMD EPYC)"}, {"method": "rVV10", "program": "VASP 6.6.1", "values": {"magnetic order of Cr": "antiferromagnetic", "spin moment of Cr": 2.32}, "volume_above_measured_percent": 2.5}, {"method": "vdW-DF-cx", "program": "VASP 6.6.1", "values": {"magnetic order of Cr": "antiferromagnetic", "spin moment of Cr": 2.27}, "volume_above_measured_percent": -2.9}, {"method": "vdW-DF2", "program": "VASP 6.6.1", "values": {"magnetic order of Cr": "antiferromagnetic", "spin moment of Cr": 2.4}, "volume_above_measured_percent": 8.2}, {"method": "vdW-DF3-opt2", "program": "VASP 6.6.1", "caution": "Some of these results are doubtful; see the notes after them.", "values": {"magnetic order of Cr": "antiferromagnetic", "spin moment of Cr": 2.29}, "volume_above_measured_percent": -1.6}], "meta-GGAs": [{"method": "LAK", "program": "VASP 6.6.1", "qualified_as": {"magnetic order of Cr": "undecided"}, "caution": "Some of these results are doubtful; see the notes after them.", "values": {"magnetic order of Cr": "ferromagnetic", "spin moment of Cr": 2.5}, "volume_above_measured_percent": 4.5, "notes_on_the_results": {"notes": ["By our own fit to the orders' energies, the couplings compete. So a non-collinear order, which this search leaves out, may be lower."]}}, {"method": "MS2", "program": "VASP 6.6.1", "values": {"magnetic order of Cr": "antiferromagnetic", "spin moment of Cr": 2.35}, "volume_above_measured_percent": -1.1}, {"method": "revTPSS", "program": "VASP 6.6.1", "values": {"magnetic order of Cr": "antiferromagnetic", "spin moment of Cr": 2.31}, "volume_above_measured_percent": -1.6}, {"method": "r²SCAN", "program": "our DFT code", "caution": "Some of these results are doubtful; see the notes after them.", "values": {"magnetic order of Cr": "antiferromagnetic", "spin moment of Cr": 2.41}, "volume_above_measured_percent": -0.8, "vCPU_hours": 1.3, "longest_run": "Our DFT code, r²SCAN single point with band energies (16 atoms, 400 k-points, bands at 72 k-points, spin-polarised): 86 s on 16 vCPUs (Intel Xeon)", "notes_on_the_results": {"notes": ["By our own fit to the orders' energies, the Cr–Cr pairs at 2.98 Å favour opposed spins, yet this order has 1/3 of them parallel. So a non-collinear order, which this search leaves out, may be lower on the undistorted crystal, although this order's distortion can make up for that."]}}, {"method": "r²SCAN", "program": "VASP 6.6.1", "values": {"magnetic order of Cr": "antiferromagnetic", "spin moment of Cr": 2.4}, "volume_above_measured_percent": -0.8}, {"method": "r²SCAN+D3", "program": "our DFT code", "values": {"magnetic order of Cr": "antiferromagnetic", "spin moment of Cr": 2.39}, "volume_above_measured_percent": -1.9, "vCPU_hours": 0.96, "longest_run": "Our DFT code, r²SCAN+D3 single point (16 atoms, 400 k-points, spin-polarised): 45 s on 16 vCPUs (AMD EPYC)"}, {"method": "r²SCAN+D4", "program": "our DFT code", "values": {"magnetic order of Cr": "antiferromagnetic", "spin moment of Cr": 2.4}, "volume_above_measured_percent": -1.9, "vCPU_hours": 1.3, "longest_run": "Our DFT code, r²SCAN+D4 single point with band energies (16 atoms, 400 k-points, bands at 128 k-points, spin-polarised): 66 s on 16 vCPUs (AMD EPYC)"}, {"method": "r²SCAN+rVV10", "program": "our DFT code", "values": {"magnetic order of Cr": "antiferromagnetic", "spin moment of Cr": 2.39}, "volume_above_measured_percent": -1.9, "vCPU_hours": 1.5, "longest_run": "Our DFT code, r²SCAN+rVV10 single point with band energies (16 atoms, 400 k-points, bands at 128 k-points, spin-polarised): 1.9 min on 16 vCPUs (AMD EPYC)"}, {"method": "SCAN", "program": "VASP 6.6.1", "values": {"magnetic order of Cr": "antiferromagnetic", "spin moment of Cr": 2.38}, "volume_above_measured_percent": -1.2}], "functionals with a Hubbard U": [{"method": "PBE+U", "program": "our DFT code", "values": {"magnetic order of Cr": "antiferromagnetic", "spin moment of Cr": 2.51}, "volume_above_measured_percent": 4.2, "vCPU_hours": 0.39, "longest_run": "Our DFT code, PBE+U single point (16 atoms, 64 k-points, spin-polarised, light settings): 32 s on 4 vCPUs (Intel Xeon)"}, {"method": "r²SCAN+U", "program": "our DFT code", "caution": "Some of these results are doubtful; see the notes after them.", "values": {"magnetic order of Cr": "antiferromagnetic", "spin moment of Cr": 2.44}, "volume_above_measured_percent": -0.1, "vCPU_hours": 0.83, "longest_run": "Our DFT code, r²SCAN+U relaxation (8 atoms, 100 k-points, spin-polarised, 8 steps): 37 s on 16 vCPUs (AMD EPYC)"}], "hybrid functionals": [{"method": "B3LYP", "program": "our DFT code", "values": {"magnetic order of Cr": "antiferromagnetic", "spin moment of Cr": 2.47}, "volume_above_measured_percent": 3.3, "vCPU_hours": 8.1, "longest_run": "Our DFT code, B3LYP relaxation (16 atoms, 64 k-points, spin-polarised, 6 steps): 12 min on 16 vCPUs (AMD EPYC)"}, {"method": "HSE06", "program": "our DFT code", "values": {"magnetic order of Cr": "antiferromagnetic", "spin moment of Cr": 2.46}, "volume_above_measured_percent": 0.2, "vCPU_hours": 8.2, "longest_run": "Our DFT code, HSE06 relaxation (16 atoms, 64 k-points, spin-polarised, 5 steps): 9.6 min on 16 vCPUs (AMD EPYC)"}, {"method": "HSE06+D3", "program": "our DFT code", "values": {"magnetic order of Cr": "antiferromagnetic", "spin moment of Cr": 2.44}, "volume_above_measured_percent": -2.4, "vCPU_hours": 7.2, "longest_run": "Our DFT code, HSE06+D3 relaxation (16 atoms, 64 k-points, spin-polarised, 4 steps): 7.5 min on 16 vCPUs (AMD EPYC)"}, {"method": "HSEsol", "program": "our DFT code", "values": {"magnetic order of Cr": "antiferromagnetic", "spin moment of Cr": 2.43}, "volume_above_measured_percent": -2.9, "vCPU_hours": 8.8, "longest_run": "Our DFT code, HSEsol relaxation (16 atoms, 64 k-points, spin-polarised, 5 steps): 9.8 min on 16 vCPUs (AMD EPYC)"}, {"method": "PBE0", "program": "our DFT code", "values": {"magnetic order of Cr": "antiferromagnetic", "spin moment of Cr": 2.46}, "volume_above_measured_percent": 0.2, "vCPU_hours": 8.0, "longest_run": "Our DFT code, PBE0 relaxation (16 atoms, 64 k-points, spin-polarised, 5 steps): 10 min on 16 vCPUs (AMD EPYC)"}, {"method": "r²SCAN0", "program": "our DFT code", "values": {"magnetic order of Cr": "antiferromagnetic", "spin moment of Cr": 2.48}, "volume_above_measured_percent": -1.1, "vCPU_hours": 8.1, "longest_run": "Our DFT code, r²SCAN0 relaxation (16 atoms, 64 k-points, spin-polarised, 5 steps): 9.5 min on 16 vCPUs (AMD EPYC)"}, {"method": "r²SCANh", "program": "our DFT code", "values": {"magnetic order of Cr": "antiferromagnetic", "spin moment of Cr": 2.44}, "volume_above_measured_percent": -0.8, "vCPU_hours": 7.1, "longest_run": "Our DFT code, r²SCANh relaxation (16 atoms, 64 k-points, spin-polarised, 4 steps): 7.3 min on 16 vCPUs (AMD EPYC)"}]}, "without_a_value": [{"methods": ["OFR2 in VASP"], "why": "Our set-up doesn't run it."}, {"methods": ["r²SCAN-L in VASP"], "why": "Our set-up doesn't run it."}], "notes_on_the_results": {"notes": ["A ground state's magnetic order of Cr is among collinear orders.", "A hybrid's magnetic order of Cr is among a few collinear orders from r²SCAN's search."], "notes_on_several_methods": [{"methods": ["LDA", "optB86b-vdW", "rev-vdW-DF2", "vdW-DF3-opt2", "r²SCAN+U"], "note": "The order that is lowest in the list has no final run to set against this one, so the pattern of the opposed spins is in doubt."}]}}